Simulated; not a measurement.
{"formula": "SnSe", "space_group": "Pnma", "property": "sound and Debye temperature", "units": {"Debye temperature": "K"}, "notes": ["The starting structure is a calculated one from the Materials Project, with 8 atoms in the primitive cell.", "A method without structure_from relaxed the crystal itself. Its time sums all of its runs on this crystal, with any search of magnetic orders. A method with structure_from starts from that ground state, whose runs its time leaves out, and so does one with relaxed_again_from, which then relaxes the crystal by its own method. Runs on elements and free atoms, which many crystals share, are mostly left out too. Machines differ, so like runs' times can differ severalfold. K-points are counted before symmetry."], "measured": [{"quantity": "Debye temperature", "value": 189, "conditions": "from the low-temperature heat capacity, on a polycrystal", "source": "Popuri et al., arXiv:1706.06004, 2017"}], "calculated": {"hybrid functionals": [{"method": "HSE06+D3, from the polycrystal's moduli", "program": "dft", "structure_from": "HSE06+D3", "calculation": "small strains in HSE06", "notes": ["The DFT code strained the relaxed crystal in HSE06+D3. Its stresses are corrected for a coarse k-mesh by runs of r²SCAN+rVV10."], "values": {"Debye temperature": 234}, "minus_measured": {"Debye temperature": 45}, "vCPU_hours": 8.7, "longest_run": "HSE06+D3 relaxation in a fixed cell for the elastic constants (8 atoms, 36 k-points, 5 steps): 4.2 min on 16 vCPUs (Intel Xeon)"}, {"method": "HSEsol, from the polycrystal's moduli", "program": "dft", "structure_from": "HSEsol", "calculation": "small strains in a hybrid", "notes": ["The DFT code strained the relaxed crystal in HSEsol. Its stresses are corrected for a coarse k-mesh by runs of r²SCAN."], "values": {"Debye temperature": 211}, "minus_measured": {"Debye temperature": 22}, "vCPU_hours": 6.7, "longest_run": "HSEsol relaxation in a fixed cell for the elastic constants (8 atoms, 36 k-points, 7 steps): 7.0 min on 16 vCPUs (AMD EPYC)"}, {"method": "PBE0, from the polycrystal's moduli", "program": "dft", "structure_from": "PBE0", "calculation": "small strains in a hybrid", "notes": ["The DFT code strained the relaxed crystal in PBE0. Its stresses are corrected for a coarse k-mesh by runs of r²SCAN."], "values": {"Debye temperature": 187}, "minus_measured": {"Debye temperature": -2}, "vCPU_hours": 4.7, "longest_run": "PBE0 relaxation in a fixed cell for the elastic constants (8 atoms, 30 k-points, 5 steps): 3.8 min on 16 vCPUs (AMD EPYC)"}, {"method": "r²SCAN0, from the polycrystal's moduli", "program": "dft", "structure_from": "r²SCAN0", "calculation": "small strains in a hybrid", "notes": ["The DFT code strained the relaxed crystal in r²SCAN0. Its stresses are corrected for a coarse k-mesh by runs of r²SCAN."], "values": {"Debye temperature": 186}, "minus_measured": {"Debye temperature": -3}, "vCPU_hours": 8.0, "longest_run": "r²SCAN0 relaxation in a fixed cell for the elastic constants (8 atoms, 30 k-points, 4 steps): 6.5 min on 16 vCPUs (Intel Xeon)"}, {"method": "r²SCANh, from the polycrystal's moduli", "program": "dft", "structure_from": "r²SCANh", "calculation": "small strains in a hybrid", "notes": ["The DFT code strained the relaxed crystal in r²SCANh. Its stresses are corrected for a coarse k-mesh by runs of r²SCAN."], "values": {"Debye temperature": 181}, "minus_measured": {"Debye temperature": -8}, "vCPU_hours": 3.9, "longest_run": "r²SCANh relaxation in a fixed cell for the elastic constants (8 atoms, 30 k-points, 3 steps): 2.6 min on 16 vCPUs (AMD EPYC)"}]}, "without_a_value": [{"methods": ["small strains in a hybrid, on B3LYP"], "why": "It ran, and gave no value of this that we count. Its report says: There are no elastic constants in B3LYP. The strained cells are first relaxed in r²SCAN, from the hybrid's structure. There a strain of about 1% moves atoms by up to 0.18 Å, too far for the stresses to be taken as linear in it. So in that functional, and at that lattice, the crystal is very soft along that motion, or unstable."}]}